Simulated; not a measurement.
{"formula": "Si2ON2", "space_group": "Cmc2_1", "property": "formation and cohesive energy", "units": {"formation energy": "eV per atom", "cohesive energy": "eV per atom"}, "notes": ["A measured enthalpy of formation is usually for about 298 K, and from the elements in their standard states. It includes zero-point motion and the heat that the compound and its elements take up from 0 K, which a calculated formation energy leaves out.", "The measured volume is a single paper's, mostly at room temperature, and other papers' can differ from it by 1 or 2%.", "The starting structure is a measured one from the Crystallography Open Database, with 10 atoms in the primitive cell.", "A method without structure_from relaxed the crystal itself. Its time sums all of its runs on this crystal, with any search of magnetic orders. A method with structure_from starts from that ground state, whose runs its time leaves out, and so does one with relaxed_again_from, which then relaxes the crystal by its own method. Runs on elements and free atoms, which many crystals share, are mostly left out too. Machines differ, so like runs' times can differ severalfold. K-points are counted before symmetry."], "measured": [{"quantity": "enthalpy of formation", "value": -1.84, "conditions": "give or take 0.02, at 298 K, by Knudsen-cell mass spectrometry, taken here to be of the form with space group Cmc2_1", "source": "from a paper on the web site osti.gov"}, {"quantity": "cohesive energy", "value": 6.18, "conditions": "as an enthalpy, which we made from the first enthalpy of formation above and the elements' measured enthalpies of atomisation at 298 K", "source": "for the elements, Cox et al., CODATA Key Values for Thermodynamics, 1989", "remark": "Vibrations, and the free atoms' spin–orbit coupling, usually put such a value below the cohesive energy that is calculated without them, most of all with light or with heavy elements."}], "calculated": {"the local density approximation": [{"method": "LDA", "program": "our DFT code", "notes": ["Its PAW files were made for PBE, and in tests two programs' LDA formation energies typically differed by 0.01 eV per atom, and by 0.02 in oxides."], "values": {"formation energy": -1.965}, "minus_measured": {"formation energy": -0.125}, "volume_above_measured_percent": -0.6, "vCPU_hours": 0.047, "longest_run": "Our DFT code, LDA single point with band energies (10 atoms, 96 k-points, bands at 100 k-points): 13 s on 4 vCPUs (AMD EPYC)"}], "GGAs": [{"method": "BLYP", "program": "our DFT code", "values": {"formation energy": -1.588}, "minus_measured": {"formation energy": 0.252}, "volume_above_measured_percent": 4.7, "vCPU_hours": 0.041, "longest_run": "Our DFT code, BLYP single point with band energies (10 atoms, 72 k-points, bands at 100 k-points): 11 s on 4 vCPUs (AMD EPYC)"}, {"method": "PBE", "program": "our DFT code", "values": {"formation energy": -1.606}, "minus_measured": {"formation energy": 0.234}, "volume_above_measured_percent": 3.1, "vCPU_hours": 0.031, "longest_run": "Our DFT code, PBE relaxation (10 atoms, 72 k-points, 6 steps): 6 s on 4 vCPUs (AMD EPYC)"}, {"method": "PBEsol", "program": "our DFT code", "values": {"formation energy": -1.731}, "minus_measured": {"formation energy": 0.109}, "volume_above_measured_percent": 1.4, "vCPU_hours": 0.034, "longest_run": "Our DFT code, PBEsol relaxation (10 atoms, 72 k-points, 6 steps): 7 s on 4 vCPUs (AMD EPYC)"}, {"method": "revPBE", "program": "our DFT code", "values": {"formation energy": -1.464}, "minus_measured": {"formation energy": 0.376}, "volume_above_measured_percent": 4.4, "vCPU_hours": 0.044, "longest_run": "Our DFT code, revPBE single point with band energies (10 atoms, 72 k-points, bands at 100 k-points): 12 s on 4 vCPUs (AMD EPYC)"}, {"method": "RPBE", "program": "our DFT code", "values": {"formation energy": -1.449}, "minus_measured": {"formation energy": 0.391}, "volume_above_measured_percent": 4.8, "vCPU_hours": 0.046, "longest_run": "Our DFT code, RPBE single point with band energies (10 atoms, 72 k-points, bands at 100 k-points): 13 s on 4 vCPUs (AMD EPYC)"}], "GGAs with dispersion forces": [{"method": "BEEF-vdW", "program": "VASP 6.6.1", "values": {"formation energy": -1.587}, "minus_measured": {"formation energy": 0.253}, "volume_above_measured_percent": 1.9}, {"method": "optB86b-vdW", "program": "VASP 6.6.1", "values": {"formation energy": -1.728}, "minus_measured": {"formation energy": 0.112}, "volume_above_measured_percent": 1.3}, {"method": "optB88-vdW", "program": "VASP 6.6.1", "values": {"formation energy": -1.744}, "minus_measured": {"formation energy": 0.096}, "volume_above_measured_percent": 1.5}, {"method": "PBE+D3", "program": "our DFT code", "values": {"formation energy": -1.673}, "minus_measured": {"formation energy": 0.167}, "volume_above_measured_percent": 0.7, "vCPU_hours": 0.04, "longest_run": "Our DFT code, PBE+D3 relaxation (10 atoms, 72 k-points, 7 steps): 9 s on 4 vCPUs (AMD EPYC)"}, {"method": "rev-vdW-DF2", "program": "VASP 6.6.1", "values": {"formation energy": -1.714}, "minus_measured": {"formation energy": 0.126}, "volume_above_measured_percent": 1.4}, {"method": "revPBE+D3", "program": "our DFT code", "values": {"formation energy": -1.598}, "minus_measured": {"formation energy": 0.242}, "volume_above_measured_percent": -0.7, "vCPU_hours": 0.043, "longest_run": "Our DFT code, revPBE+D3 single point with band energies (10 atoms, 96 k-points, bands at 100 k-points): 11 s on 4 vCPUs (AMD EPYC)"}, {"method": "rVV10", "program": "VASP 6.6.1", "values": {"formation energy": -1.652}, "minus_measured": {"formation energy": 0.188}, "volume_above_measured_percent": 2.6}, {"method": "vdW-DF-cx", "program": "VASP 6.6.1", "values": {"formation energy": -1.713}, "minus_measured": {"formation energy": 0.127}, "volume_above_measured_percent": 1.0}, {"method": "vdW-DF2", "program": "VASP 6.6.1", "values": {"formation energy": -1.608}, "minus_measured": {"formation energy": 0.232}, "volume_above_measured_percent": 4.4}, {"method": "vdW-DF3-opt2", "program": "VASP 6.6.1", "values": {"formation energy": -1.747}, "minus_measured": {"formation energy": 0.093}, "volume_above_measured_percent": 1.2}], "meta-GGAs": [{"method": "LAK", "program": "VASP 6.6.1", "values": {"formation energy": -1.791}, "minus_measured": {"formation energy": 0.049}, "volume_above_measured_percent": 0.5}, {"method": "MS2", "program": "VASP 6.6.1", "values": {"formation energy": -1.672}, "minus_measured": {"formation energy": 0.168}, "volume_above_measured_percent": 0.2}, {"method": "revTPSS", "program": "VASP 6.6.1", "notes": ["In our tests this functional took one or more elements, which it isn't run on, to energies that seem too low by over 0.1 eV per atom. A compound could do the same."], "values": {"formation energy": -1.68}, "minus_measured": {"formation energy": 0.16}, "volume_above_measured_percent": 1.9}, {"method": "r²SCAN", "program": "our DFT code", "values": {"formation energy": -1.831, "cohesive energy": 6.18}, "minus_measured": {"formation energy": 0.009, "cohesive energy": 0.0}, "volume_above_measured_percent": 0.5, "vCPU_hours": 0.041, "longest_run": "Our DFT code, r²SCAN relaxation (10 atoms, 72 k-points, 6 steps): 13 s on 4 vCPUs (Intel Xeon Platinum 8259CL)"}, {"method": "r²SCAN", "program": "VASP 6.6.1", "values": {"formation energy": -1.826, "cohesive energy": 6.17}, "minus_measured": {"formation energy": 0.014, "cohesive energy": -0.01}, "volume_above_measured_percent": 0.3}, {"method": "r²SCAN+D3", "program": "our DFT code", "values": {"formation energy": -1.867}, "minus_measured": {"formation energy": -0.027}, "volume_above_measured_percent": -0.6, "vCPU_hours": 0.044, "longest_run": "Our DFT code, r²SCAN+D3 single point with band energies (10 atoms, 96 k-points, bands at 100 k-points): 11 s on 4 vCPUs (AMD EPYC)"}, {"method": "r²SCAN+D4", "program": "our DFT code", "values": {"formation energy": -1.875}, "minus_measured": {"formation energy": -0.035}, "volume_above_measured_percent": -0.4, "vCPU_hours": 0.047, "longest_run": "Our DFT code, r²SCAN+D4 single point with band energies (10 atoms, 96 k-points, bands at 100 k-points): 11 s on 4 vCPUs (AMD EPYC)"}, {"method": "r²SCAN+rVV10", "program": "our DFT code", "values": {"formation energy": -1.873, "cohesive energy": 6.29}, "minus_measured": {"formation energy": -0.033, "cohesive energy": 0.11}, "volume_above_measured_percent": -0.3, "vCPU_hours": 0.05, "longest_run": "Our DFT code, r²SCAN+rVV10 single point with band energies (10 atoms, 96 k-points, bands at 100 k-points): 19 s on 4 vCPUs (Intel Xeon Platinum 8488C)"}, {"method": "SCAN", "program": "VASP 6.6.1", "values": {"formation energy": -1.845}, "minus_measured": {"formation energy": -0.005}, "volume_above_measured_percent": -0.2}], "hybrid functionals": [{"method": "B3LYP", "program": "our DFT code", "values": {"formation energy": -1.736}, "minus_measured": {"formation energy": 0.104}, "volume_above_measured_percent": 2.1, "vCPU_hours": 0.13, "longest_run": "Our DFT code, r²SCAN relaxation (10 atoms, 72 k-points, 6 steps): 13 s on 4 vCPUs (Intel Xeon Platinum 8259CL)"}, {"method": "HSE06", "program": "our DFT code", "values": {"formation energy": -1.738}, "minus_measured": {"formation energy": 0.102}, "volume_above_measured_percent": 0.6, "vCPU_hours": 0.16, "longest_run": "Our DFT code, HSE06 relaxation (10 atoms, 36 k-points, 5 steps): 17 s on 16 vCPUs (Intel Xeon)"}, {"method": "HSE06+D3", "program": "our DFT code", "values": {"formation energy": -1.795}, "minus_measured": {"formation energy": 0.045}, "volume_above_measured_percent": -1.7, "vCPU_hours": 0.19, "longest_run": "Our DFT code, HSE06+D3 relaxation (10 atoms, 36 k-points, 6 steps): 16 s on 16 vCPUs (AMD EPYC)"}, {"method": "HSEsol", "program": "our DFT code", "values": {"formation energy": -1.837}, "minus_measured": {"formation energy": 0.003}, "volume_above_measured_percent": -0.5, "vCPU_hours": 0.41, "longest_run": "Our DFT code, HSEsol relaxation (10 atoms, 36 k-points, 7 steps): 66 s on 16 vCPUs (Intel Xeon)"}, {"method": "PBE0", "program": "our DFT code", "values": {"formation energy": -1.741}, "minus_measured": {"formation energy": 0.099}, "volume_above_measured_percent": 0.6, "vCPU_hours": 0.18, "longest_run": "Our DFT code, PBE0 single point (10 atoms, 60 k-points): 15 s on 16 vCPUs (AMD EPYC)"}, {"method": "r²SCAN0", "program": "our DFT code", "values": {"formation energy": -1.897}, "minus_measured": {"formation energy": -0.057}, "volume_above_measured_percent": -0.8, "vCPU_hours": 0.23, "longest_run": "Our DFT code, r²SCAN0 single point (10 atoms, 60 k-points): 20 s on 16 vCPUs (Intel Xeon)"}, {"method": "r²SCANh", "program": "our DFT code", "values": {"formation energy": -1.858}, "minus_measured": {"formation energy": -0.018}, "volume_above_measured_percent": -0.1, "vCPU_hours": 0.12, "longest_run": "Our DFT code, r²SCAN relaxation (10 atoms, 72 k-points, 6 steps): 13 s on 4 vCPUs (Intel Xeon Platinum 8259CL)"}]}, "without_a_value": [{"methods": ["AM05 in VASP"], "why": "It ran, and gave no value of this that we count. Its report says: Elemental O couldn't be calculated in AM05, so there is no formation energy."}, {"methods": ["OFR2 in VASP"], "why": "Our set-up doesn't run it."}]}